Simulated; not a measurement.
{"formula": "CoP", "space_group": "Pnma", "property": "cell", "units": {"volume": "Å³ per atom", "a": "Å", "b": "Å", "c": "Å"}, "notes": ["The measured volume is a single paper's, mostly at room temperature, and other papers' can differ from it by 1 or 2%.", "A calculated cell leaves out zero-point and thermal expansion, unless its method names them.", "The starting structure is a measured one from the Crystallography Open Database, with 8 atoms in the primitive cell.", "The ground states with a U are in PBE+U (U = 3.32 eV on Co).", "Each ground state has the lowest of a few collinear magnetic orders, which needn't be the real crystal's.", "A method without structure_from relaxed the crystal itself. Its time sums all of its runs on this crystal, with any search of magnetic orders. A method with structure_from starts from that ground state, whose runs its time leaves out, and so does one with relaxed_again_from, which then relaxes the crystal by its own method. Runs on elements and free atoms, which many crystals share, are mostly left out too. Machines differ, so like runs' times can differ severalfold. K-points are counted before symmetry."], "measured": [{"quantity": "volume", "value": 11.66, "conditions": "at an unlisted temperature", "source": "Wyckoff, Crystal Structures, volume 1, 1963; COD 9008928"}, {"quantity": "a", "value": 5.076, "conditions": "at an unlisted temperature", "source": "Wyckoff, Crystal Structures, volume 1, 1963; COD 9008928"}, {"quantity": "b", "value": 3.281, "conditions": "at an unlisted temperature", "source": "Wyckoff, Crystal Structures, volume 1, 1963; COD 9008928"}, {"quantity": "c", "value": 5.599, "conditions": "at an unlisted temperature", "source": "Wyckoff, Crystal Structures, volume 1, 1963; COD 9008928"}], "calculated": {"the local density approximation": [{"method": "LDA", "program": "our DFT code", "values": {"volume": 10.81, "a": 4.963, "b": 3.213, "c": 5.426}, "minus_measured": {"volume": -0.85, "a": -0.113, "b": -0.068, "c": -0.173}, "volume_above_measured_percent": -7.2, "magnetic_order": "none", "vCPU_hours": 0.19, "longest_run": "Our DFT code, LDA single point with band energies (8 atoms, 480 k-points, bands at 415 k-points): 19 s on 4 vCPUs (Intel Xeon)"}], "GGAs": [{"method": "AM05", "program": "VASP 6.6.1", "values": {"volume": 10.96, "a": 4.99, "b": 3.222, "c": 5.454}, "minus_measured": {"volume": -0.7, "a": -0.086, "b": -0.059, "c": -0.145}, "volume_above_measured_percent": -6.0, "magnetic_order": "none"}, {"method": "BLYP", "program": "our DFT code", "values": {"volume": 12.27, "a": 5.176, "b": 3.344, "c": 5.673}, "minus_measured": {"volume": 0.61, "a": 0.1, "b": 0.063, "c": 0.074}, "volume_above_measured_percent": 5.3, "magnetic_order": "none", "vCPU_hours": 0.23, "longest_run": "Our DFT code, BLYP single point with band energies (8 atoms, 450 k-points, bands at 360 k-points): 18 s on 4 vCPUs (Intel Xeon)"}, {"method": "PBE", "program": "our DFT code", "values": {"volume": 11.47, "a": 5.066, "b": 3.268, "c": 5.542}, "minus_measured": {"volume": -0.19, "a": -0.01, "b": -0.013, "c": -0.057}, "volume_above_measured_percent": -1.6, "magnetic_order": "none", "vCPU_hours": 0.21, "longest_run": "Our DFT code, PBE single point with band energies (8 atoms, 480 k-points, bands at 386 k-points): 15 s on 4 vCPUs (Intel Xeon)"}, {"method": "PBEsol", "program": "our DFT code", "values": {"volume": 11.06, "a": 5.003, "b": 3.231, "c": 5.471}, "minus_measured": {"volume": -0.6, "a": -0.073, "b": -0.05, "c": -0.128}, "volume_above_measured_percent": -5.1, "magnetic_order": "none", "vCPU_hours": 0.23, "longest_run": "Our DFT code, PBEsol single point (8 atoms, 400 k-points, spin-polarised, light settings): 16 s on 4 vCPUs (Intel Xeon)"}, {"method": "revPBE", "program": "our DFT code", "values": {"volume": 11.63, "a": 5.09, "b": 3.282, "c": 5.57}, "minus_measured": {"volume": -0.03, "a": 0.014, "b": 0.001, "c": -0.029}, "volume_above_measured_percent": -0.2, "magnetic_order": "none", "vCPU_hours": 0.21, "longest_run": "Our DFT code, revPBE relaxation (8 atoms, 400 k-points, 7 steps): 23 s on 4 vCPUs (Intel Xeon)"}, {"method": "RPBE", "program": "our DFT code", "values": {"volume": 11.69, "a": 5.099, "b": 3.288, "c": 5.58}, "minus_measured": {"volume": 0.03, "a": 0.023, "b": 0.007, "c": -0.019}, "volume_above_measured_percent": 0.3, "magnetic_order": "none", "vCPU_hours": 0.21, "longest_run": "Our DFT code, RPBE relaxation (8 atoms, 400 k-points, 7 steps): 23 s on 4 vCPUs (Intel Xeon)"}, {"method": "PBEsol, at 300 K with vibrations, on the crystal relaxed again in that", "program": "Our DFT code; the learned potential PET-OMAD; the learned potential PET-MAD; the learned potential PET-OMat", "relaxed_again_from": "r²SCAN", "calculation": "quasi-harmonic phonons", "notes": ["Learned potentials only chose its wavevectors and screened its stability."], "values": {"volume": 11.18}, "details": {"volume": "and 11.06 without them"}, "minus_measured": {"volume": -0.48}, "vCPU_hours": 1.8, "longest_run": "Our DFT code, PBEsol single point (16 atoms, 160 k-points, 525 eV cutoff): 54 s on 4 vCPUs (Intel Xeon)"}], "GGAs with dispersion forces": [{"method": "BEEF-vdW", "program": "VASP 6.6.1", "values": {"volume": 11.54, "a": 5.085, "b": 3.268, "c": 5.557}, "minus_measured": {"volume": -0.12, "a": 0.009, "b": -0.013, "c": -0.042}, "volume_above_measured_percent": -1.0, "magnetic_order": "none"}, {"method": "optB86b-vdW", "program": "VASP 6.6.1", "values": {"volume": 11.36, "a": 5.052, "b": 3.26, "c": 5.518}, "minus_measured": {"volume": -0.3, "a": -0.024, "b": -0.021, "c": -0.081}, "volume_above_measured_percent": -2.5, "magnetic_order": "none"}, {"method": "optB88-vdW", "program": "VASP 6.6.1", "values": {"volume": 11.64, "a": 5.094, "b": 3.286, "c": 5.566}, "minus_measured": {"volume": -0.02, "a": 0.018, "b": 0.005, "c": -0.033}, "volume_above_measured_percent": -0.1, "magnetic_order": "none"}, {"method": "PBE+D3", "program": "our DFT code", "values": {"volume": 11.07, "a": 5.01, "b": 3.227, "c": 5.477}, "minus_measured": {"volume": -0.59, "a": -0.066, "b": -0.054, "c": -0.122}, "volume_above_measured_percent": -5.0, "magnetic_order": "none", "vCPU_hours": 0.24, "longest_run": "Our DFT code, PBE+D3 relaxation (8 atoms, 400 k-points, 6 steps): 20 s on 4 vCPUs (Intel Xeon)"}, {"method": "rev-vdW-DF2", "program": "VASP 6.6.1", "values": {"volume": 11.39, "a": 5.057, "b": 3.263, "c": 5.523}, "minus_measured": {"volume": -0.27, "a": -0.019, "b": -0.018, "c": -0.076}, "volume_above_measured_percent": -2.3, "magnetic_order": "none"}, {"method": "revPBE+D3", "program": "our DFT code", "values": {"volume": 10.84, "a": 4.977, "b": 3.203, "c": 5.439}, "minus_measured": {"volume": -0.82, "a": -0.099, "b": -0.078, "c": -0.16}, "volume_above_measured_percent": -7.0, "magnetic_order": "none", "vCPU_hours": 0.27, "longest_run": "Our DFT code, revPBE+D3 relaxation (8 atoms, 400 k-points, 6 steps): 22 s on 4 vCPUs (Intel Xeon)"}, {"method": "rVV10", "program": "VASP 6.6.1", "values": {"volume": 11.81, "a": 5.111, "b": 3.305, "c": 5.596}, "minus_measured": {"volume": 0.15, "a": 0.035, "b": 0.024, "c": -0.003}, "volume_above_measured_percent": 1.4, "magnetic_order": "none"}, {"method": "vdW-DF-cx", "program": "VASP 6.6.1", "values": {"volume": 11.2, "a": 5.03, "b": 3.245, "c": 5.491}, "minus_measured": {"volume": -0.46, "a": -0.046, "b": -0.036, "c": -0.108}, "volume_above_measured_percent": -3.9, "magnetic_order": "none"}, {"method": "vdW-DF2", "program": "VASP 6.6.1", "values": {"volume": 12.81, "a": 5.198, "b": 3.405, "c": 5.788}, "minus_measured": {"volume": 1.15, "a": 0.122, "b": 0.124, "c": 0.189}, "volume_above_measured_percent": 9.9, "magnetic_order": "ferromagnetic, undecided"}, {"method": "vdW-DF3-opt2", "program": "VASP 6.6.1", "values": {"volume": 11.35, "a": 5.052, "b": 3.26, "c": 5.516}, "minus_measured": {"volume": -0.31, "a": -0.024, "b": -0.021, "c": -0.083}, "volume_above_measured_percent": -2.6, "magnetic_order": "none"}], "meta-GGAs": [{"method": "LAK", "program": "VASP 6.6.1", "values": {"volume": 11.67, "a": 5.08, "b": 3.273, "c": 5.613}, "minus_measured": {"volume": 0.01, "a": 0.004, "b": -0.008, "c": 0.014}, "volume_above_measured_percent": 0.1, "magnetic_order": "ferromagnetic, undecided"}, {"method": "MS2", "program": "VASP 6.6.1", "notes": ["In our tests on magnetic metals, MS2's runs in VASP on one structure settled in states up to 0.17 eV per atom apart."], "values": {"volume": 11.31, "a": 5.024, "b": 3.268, "c": 5.511}, "minus_measured": {"volume": -0.35, "a": -0.052, "b": -0.013, "c": -0.088}, "volume_above_measured_percent": -3.0, "magnetic_order": "ferromagnetic"}, {"method": "OFR2", "program": "VASP 6.6.1", "values": {"volume": 11.23, "a": 5.026, "b": 3.252, "c": 5.499}, "minus_measured": {"volume": -0.43, "a": -0.05, "b": -0.029, "c": -0.1}, "volume_above_measured_percent": -3.6, "magnetic_order": "none"}, {"method": "revTPSS", "program": "VASP 6.6.1", "values": {"volume": 11.01, "a": 5.005, "b": 3.228, "c": 5.452}, "minus_measured": {"volume": -0.65, "a": -0.071, "b": -0.053, "c": -0.147}, "volume_above_measured_percent": -5.5, "magnetic_order": "none"}, {"method": "r²SCAN", "program": "our DFT code", "values": {"volume": 11.3, "a": 5.004, "b": 3.259, "c": 5.546}, "minus_measured": {"volume": -0.36, "a": -0.072, "b": -0.022, "c": -0.053}, "volume_above_measured_percent": -3.0, "magnetic_order": "ferromagnetic", "vCPU_hours": 1.1, "H100_GPU_hours": 0.0032, "longest_run": "Our DFT code, r²SCAN single point (8 atoms, 360 k-points, spin-polarised, light settings): 1.7 min on 4 vCPUs (Intel Xeon Platinum 8488C)"}, {"method": "r²SCAN", "program": "VASP 6.6.1", "values": {"volume": 11.3, "a": 5.001, "b": 3.259, "c": 5.544}, "minus_measured": {"volume": -0.36, "a": -0.075, "b": -0.022, "c": -0.055}, "volume_above_measured_percent": -3.1, "magnetic_order": "ferromagnetic"}, {"method": "r²SCAN+D3", "program": "our DFT code", "values": {"volume": 11.11, "a": 4.978, "b": 3.241, "c": 5.51}, "minus_measured": {"volume": -0.55, "a": -0.098, "b": -0.04, "c": -0.089}, "volume_above_measured_percent": -4.7, "magnetic_order": "ferromagnetic", "vCPU_hours": 1.5, "longest_run": "Our DFT code, r²SCAN+D3 single point (8 atoms, 360 k-points, spin-polarised, light settings): 66 s on 4 vCPUs (Intel Xeon)"}, {"method": "r²SCAN+D4", "program": "our DFT code", "values": {"volume": 11.19, "a": 4.988, "b": 3.247, "c": 5.526}, "minus_measured": {"volume": -0.47, "a": -0.088, "b": -0.034, "c": -0.073}, "volume_above_measured_percent": -4.0, "magnetic_order": "ferromagnetic", "vCPU_hours": 1.7, "longest_run": "Our DFT code, r²SCAN+D4 single point (8 atoms, 360 k-points, spin-polarised, light settings): 87 s on 4 vCPUs (Intel Xeon)"}, {"method": "r²SCAN+rVV10", "program": "our DFT code", "values": {"volume": 11.22, "a": 4.993, "b": 3.251, "c": 5.53}, "minus_measured": {"volume": -0.44, "a": -0.083, "b": -0.03, "c": -0.069}, "volume_above_measured_percent": -3.7, "magnetic_order": "ferromagnetic", "vCPU_hours": 1.6, "longest_run": "Our DFT code, r²SCAN+rVV10 single point (8 atoms, 360 k-points, spin-polarised, light settings): 94 s on 4 vCPUs (Intel Xeon)"}, {"method": "r²SCAN, at 300 K with vibrations", "program": "Our DFT code; the learned potential PET-OMat", "structure_from": "r²SCAN", "calculation": "quasi-harmonic phonons", "magnetic_order_of_its_ground_state": "ferromagnetic", "notes": ["Learned potentials only chose its wavevectors and screened its stability."], "values": {"volume": 11.44}, "details": {"volume": "and 11.30 without them"}, "minus_measured": {"volume": -0.22}, "vCPU_hours": 5.7, "longest_run": "Our DFT code, r²SCAN single point (8 atoms, 924 k-points, spin-polarised): 72 s on 16 vCPUs (AMD EPYC)"}], "functionals with a Hubbard U": [{"method": "PBE+U", "program": "our DFT code", "values": {"volume": 11.48, "a": 5.053, "b": 3.258, "c": 5.577}, "minus_measured": {"volume": -0.18, "a": -0.023, "b": -0.023, "c": -0.022}, "volume_above_measured_percent": -1.5, "magnetic_order": "ferromagnetic", "vCPU_hours": 2.1, "longest_run": "Our DFT code, PBE+U search for the lowest filling of the orbitals (8 atoms, 45 k-points, spin-polarised, light settings): 94 s on 4 vCPUs (Intel Xeon)"}], "hybrid functionals": [{"method": "B3LYP", "program": "our DFT code", "values": {"volume": 11.75, "a": 5.112, "b": 3.288, "c": 5.595}, "minus_measured": {"volume": 0.09, "a": 0.036, "b": 0.007, "c": -0.004}, "volume_above_measured_percent": 0.8, "magnetic_order": "ferromagnetic, undecided", "vCPU_hours": 25, "H100_GPU_hours": 0.0032, "longest_run": "Our DFT code, B3LYP relaxation (16 atoms, 80 k-points, spin-polarised, 7 steps): 34 min on 16 vCPUs (AMD EPYC)"}, {"method": "HSE06", "program": "our DFT code", "values": {"volume": 11.09, "a": 5.028, "b": 3.21, "c": 5.499}, "minus_measured": {"volume": -0.57, "a": -0.048, "b": -0.071, "c": -0.1}, "volume_above_measured_percent": -4.8, "magnetic_order": "ferromagnetic", "vCPU_hours": 10, "H100_GPU_hours": 0.0032, "longest_run": "Our DFT code, HSE06 single point (16 atoms, 80 k-points, spin-polarised): 12 min on 16 vCPUs (AMD EPYC)"}, {"method": "HSE06+D3", "program": "our DFT code", "values": {"volume": 10.64, "a": 4.961, "b": 3.166, "c": 5.421}, "minus_measured": {"volume": -1.02, "a": -0.115, "b": -0.115, "c": -0.178}, "volume_above_measured_percent": -8.7, "magnetic_order": "ferromagnetic", "vCPU_hours": 9.2, "longest_run": "Our DFT code, HSE06+D3 single point (16 atoms, 80 k-points, spin-polarised): 10 min on 16 vCPUs (AMD EPYC)"}, {"method": "HSEsol", "program": "our DFT code", "values": {"volume": 10.81, "a": 4.981, "b": 3.189, "c": 5.446}, "minus_measured": {"volume": -0.85, "a": -0.095, "b": -0.092, "c": -0.153}, "volume_above_measured_percent": -7.2, "magnetic_order": "ferromagnetic", "vCPU_hours": 15, "H100_GPU_hours": 0.0032, "longest_run": "Our DFT code, HSEsol single point (16 atoms, 80 k-points, spin-polarised): 22 min on 16 vCPUs (AMD EPYC)"}, {"method": "PBE0", "program": "our DFT code", "values": {"volume": 11.06, "a": 5.02, "b": 3.213, "c": 5.484}, "minus_measured": {"volume": -0.6, "a": -0.056, "b": -0.068, "c": -0.115}, "volume_above_measured_percent": -5.2, "magnetic_order": "ferromagnetic, undecided", "vCPU_hours": 29, "H100_GPU_hours": 0.0032, "longest_run": "Our DFT code, PBE0 relaxation (16 atoms, 80 k-points, spin-polarised, 6 steps): 31 min on 16 vCPUs (AMD EPYC)"}, {"method": "r²SCAN0", "program": "our DFT code", "values": {"volume": 11.48, "a": 5.031, "b": 3.228, "c": 5.655}, "minus_measured": {"volume": -0.18, "a": -0.045, "b": -0.053, "c": 0.056}, "volume_above_measured_percent": -1.5, "magnetic_order": "antiferromagnetic", "vCPU_hours": 31, "H100_GPU_hours": 0.0032, "longest_run": "Our DFT code, r²SCAN0 relaxation (16 atoms, 80 k-points, spin-polarised, 9 steps): 62 min on 16 vCPUs (Intel Xeon)"}, {"method": "r²SCANh", "program": "our DFT code", "values": {"volume": 11.14, "a": 5.01, "b": 3.229, "c": 5.509}, "minus_measured": {"volume": -0.52, "a": -0.066, "b": -0.052, "c": -0.09}, "volume_above_measured_percent": -4.4, "magnetic_order": "ferromagnetic, undecided", "vCPU_hours": 17, "H100_GPU_hours": 0.0032, "longest_run": "Our DFT code, r²SCANh relaxation (16 atoms, 80 k-points, spin-polarised, 6 steps): 28 min on 16 vCPUs (Intel Xeon)"}]}, "without_a_value": [{"methods": ["SCAN in VASP"], "why": "Our set-up doesn't run it."}, {"methods": ["AFQMC on the volume, on r²SCAN in our DFT code"], "why": "Our set-up doesn't run it: As it's set up here, AFQMC walks closed shells at one k-point, so it takes only an insulator without moments, and this crystal isn't one."}]}